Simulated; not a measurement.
{"formula": "RbF", "space_group": "Fm-3m", "property": "permittivity and refractive index", "units": {}, "notes": ["A static permittivity can change greatly with temperature where a phonon is soft.", "An index that is measured with visible or near-infrared light lies above its long-wavelength limit, and the more so the nearer the light is to the gap.", "The starting structure is a measured one from the Crystallography Open Database, with 2 atoms in the primitive cell.", "A method without structure_from relaxed the crystal itself. Its time sums all of its runs on this crystal, with any search of magnetic orders. A method with structure_from starts from that ground state, whose runs its time leaves out, and so does one with relaxed_again_from, which then relaxes the crystal by its own method. Runs on elements and free atoms, which many crystals share, are mostly left out too. Machines differ, so like runs' times can differ severalfold. K-points are counted before symmetry."], "measured": [{"quantity": "static permittivity", "value": 6.48, "source": "quoted by Li, Journal of Physical and Chemical Reference Data, 1976"}, {"quantity": "electronic permittivity", "value": 1.93, "source": "quoted by Li, Journal of Physical and Chemical Reference Data, 1976"}, {"quantity": "refractive index", "value": 1.398, "conditions": "for light of 589 nm, by the immersion method", "source": "quoted by Li, Journal of Physical and Chemical Reference Data, 1976"}], "calculated": {"the local density approximation": [{"method": "LDA", "program": "our DFT code", "structure_from": "LDA", "calculation": "the dielectric response", "qualified_as": {"refractive index": "of the electrons alone, at long wavelengths; not at the measured wavelength"}, "values": {"static permittivity": 6.16, "electronic permittivity": 2.23, "refractive index": 1.49}, "minus_measured": {"static permittivity": -0.32, "electronic permittivity": 0.3}, "vCPU_hours": 0.0022, "longest_run": "Our DFT code, LDA DFPT Γ-point phonons, permittivity and Born charges with their ground state (2 atoms, 6×6×6 k-mesh): 2 s on 4 vCPUs (Intel Xeon)"}], "GGAs": [{"method": "BLYP", "program": "our DFT code", "structure_from": "BLYP", "calculation": "the dielectric response", "qualified_as": {"refractive index": "of the electrons alone, at long wavelengths; not at the measured wavelength"}, "values": {"static permittivity": 7.53, "electronic permittivity": 2.02, "refractive index": 1.42}, "minus_measured": {"static permittivity": 1.05, "electronic permittivity": 0.09}, "vCPU_hours": 0.0022, "longest_run": "Our DFT code, BLYP DFPT Γ-point phonons, permittivity and Born charges with their ground state (2 atoms, 6×6×6 k-mesh): 2 s on 4 vCPUs (Intel Xeon)"}, {"method": "PBE", "program": "our DFT code", "structure_from": "PBE", "calculation": "the dielectric response", "qualified_as": {"refractive index": "of the electrons alone, at long wavelengths; not at the measured wavelength"}, "values": {"static permittivity": 7.53, "electronic permittivity": 2.06, "refractive index": 1.44}, "minus_measured": {"static permittivity": 1.05, "electronic permittivity": 0.13}, "vCPU_hours": 0.0022, "longest_run": "Our DFT code, PBE DFPT Γ-point phonons, permittivity and Born charges with their ground state (2 atoms, 6×6×6 k-mesh): 2 s on 4 vCPUs (AMD EPYC)"}, {"method": "PBEsol", "program": "our DFT code", "structure_from": "PBEsol", "calculation": "the dielectric response", "qualified_as": {"refractive index": "of the electrons alone, at long wavelengths; not at the measured wavelength"}, "values": {"static permittivity": 7.02, "electronic permittivity": 2.15, "refractive index": 1.46}, "minus_measured": {"static permittivity": 0.54, "electronic permittivity": 0.22}, "vCPU_hours": 0.0022, "longest_run": "Our DFT code, PBEsol DFPT Γ-point phonons, permittivity and Born charges with their ground state (2 atoms, 6×6×6 k-mesh): 2 s on 4 vCPUs (Intel Xeon)"}, {"method": "PBEsol", "program": "our DFT code", "structure_from": "r²SCAN", "calculation": "the electrons' response", "qualified_as": {"electronic permittivity": "on the structure from r²SCAN", "refractive index": "on the structure from r²SCAN, of the electrons alone, at long wavelengths; not at the measured wavelength"}, "values": {"electronic permittivity": 2.13, "refractive index": 1.46}, "minus_measured": {"electronic permittivity": 0.2}, "vCPU_hours": 0.0022, "longest_run": "Our DFT code, PBEsol single point (2 atoms, 6×6×6 k-mesh): 1 s on 4 vCPUs (Intel Xeon)"}, {"method": "revPBE", "program": "our DFT code", "structure_from": "revPBE", "calculation": "the dielectric response", "qualified_as": {"refractive index": "of the electrons alone, at long wavelengths; not at the measured wavelength"}, "values": {"static permittivity": 9.16, "electronic permittivity": 1.98, "refractive index": 1.41}, "minus_measured": {"static permittivity": 2.68, "electronic permittivity": 0.05}, "vCPU_hours": 0.0022, "longest_run": "Our DFT code, revPBE DFPT Γ-point phonons, permittivity and Born charges with their ground state (2 atoms, 6×6×6 k-mesh): 2 s on 4 vCPUs (Intel Xeon)"}, {"method": "RPBE", "program": "our DFT code", "structure_from": "RPBE", "calculation": "the dielectric response", "qualified_as": {"refractive index": "of the electrons alone, at long wavelengths; not at the measured wavelength"}, "values": {"static permittivity": 9.26, "electronic permittivity": 1.96, "refractive index": 1.4}, "minus_measured": {"static permittivity": 2.78, "electronic permittivity": 0.03}, "vCPU_hours": 0.0033, "longest_run": "Our DFT code, RPBE DFPT Γ-point phonons, permittivity and Born charges with their ground state (2 atoms, 6×6×6 k-mesh): 3 s on 4 vCPUs (Intel Xeon)"}], "GGAs with dispersion forces": [{"method": "PBE+D3", "program": "our DFT code", "structure_from": "PBE+D3", "calculation": "the dielectric response", "qualified_as": {"refractive index": "of the electrons alone, at long wavelengths; not at the measured wavelength"}, "values": {"static permittivity": 6.75, "electronic permittivity": 2.09, "refractive index": 1.45}, "minus_measured": {"static permittivity": 0.27, "electronic permittivity": 0.16}, "vCPU_hours": 0.0044, "longest_run": "Our DFT code, PBE+D3 DFPT Γ-point phonons, permittivity and Born charges with their ground state (2 atoms, 6×6×6 k-mesh): 4 s on 4 vCPUs (AMD EPYC)"}, {"method": "revPBE+D3", "program": "our DFT code", "structure_from": "revPBE+D3", "calculation": "the dielectric response", "qualified_as": {"refractive index": "of the electrons alone, at long wavelengths; not at the measured wavelength"}, "values": {"static permittivity": 7.18, "electronic permittivity": 2.03, "refractive index": 1.43}, "minus_measured": {"static permittivity": 0.7, "electronic permittivity": 0.1}, "vCPU_hours": 0.0022, "longest_run": "Our DFT code, revPBE+D3 DFPT Γ-point phonons, permittivity and Born charges with their ground state (2 atoms, 6×6×6 k-mesh): 2 s on 4 vCPUs (Intel Xeon)"}], "meta-GGAs": [{"method": "r²SCAN", "program": "our DFT code", "structure_from": "r²SCAN", "calculation": "the dielectric response", "qualified_as": {"refractive index": "of the electrons alone, at long wavelengths; not at the measured wavelength"}, "values": {"static permittivity": 6.11, "electronic permittivity": 2.04, "refractive index": 1.43}, "minus_measured": {"static permittivity": -0.37, "electronic permittivity": 0.11}, "vCPU_hours": 0.0056, "longest_run": "Our DFT code, r²SCAN DFPT Γ-point phonons, permittivity and Born charges with their ground state (2 atoms, 6×6×6 k-mesh): 5 s on 4 vCPUs (Intel Xeon)"}, {"method": "r²SCAN", "program": "VASP 6.6.1", "structure_from": "r²SCAN", "calculation": "the dielectric response", "qualified_as": {"refractive index": "of the electrons alone, at long wavelengths; not at the measured wavelength"}, "notes": ["VASP calculated the response to a field from finite fields, and the vibrations at Γ from displacements in r²SCAN, for the crystal as our DFT code relaxed it."], "values": {"static permittivity": 5.99, "electronic permittivity": 2.04, "refractive index": 1.43}, "minus_measured": {"static permittivity": -0.49, "electronic permittivity": 0.11}}, {"method": "r²SCAN", "program": "our DFT code", "structure_from": "r²SCAN+rVV10", "calculation": "the dielectric response", "qualified_as": {"refractive index": "of the electrons alone, at long wavelengths; not at the measured wavelength"}, "values": {"electronic permittivity": 2.06, "refractive index": 1.44}, "minus_measured": {"electronic permittivity": 0.13}, "vCPU_hours": 0.027, "longest_run": "Our DFT code, r²SCAN+rVV10 finite-difference Γ-point phonons with their ground state (2 atoms, 6×6×6 k-mesh): 22 s on 4 vCPUs (Intel Xeon)", "time_is_shared_with": ["r²SCAN+rVV10"]}, {"method": "r²SCAN", "program": "our DFT code", "structure_from": "r²SCAN+D4", "calculation": "the dielectric response", "qualified_as": {"refractive index": "of the electrons alone, at long wavelengths; not at the measured wavelength"}, "values": {"electronic permittivity": 2.04, "refractive index": 1.43}, "minus_measured": {"electronic permittivity": 0.11}, "vCPU_hours": 0.0078, "longest_run": "Our DFT code, r²SCAN+D4 finite-difference Γ-point phonons with their ground state (2 atoms, 6×6×6 k-mesh): 5 s on 4 vCPUs (Intel Xeon)", "time_is_shared_with": ["r²SCAN+D4"]}, {"method": "r²SCAN with independent particles and r²SCAN's gap", "program": "our DFT code", "structure_from": "r²SCAN", "calculation": "an absorption spectrum", "values": {"electronic permittivity": 2.14}, "minus_measured": {"electronic permittivity": 0.21}, "vCPU_hours": 0.0056, "longest_run": "Our DFT code, r²SCAN single point with independent-particle optics (2 atoms, 7×7×7 k-mesh, 10 empty bands): 3 s on 4 vCPUs (Intel Xeon)", "time_is_shared_with": ["r²SCAN with independent particles and r²SCAN's gap, at 589 nm", "r²SCAN with independent particles and r²SCAN's gap, at long wavelengths"]}, {"method": "r²SCAN with independent particles and r²SCAN's gap, at 589 nm", "program": "our DFT code", "structure_from": "r²SCAN", "calculation": "an absorption spectrum", "values": {"refractive index": 1.47}, "minus_measured": {"refractive index": 0.07}, "vCPU_hours": 0.0056, "longest_run": "Our DFT code, r²SCAN single point with independent-particle optics (2 atoms, 7×7×7 k-mesh, 10 empty bands): 3 s on 4 vCPUs (Intel Xeon)", "time_is_shared_with": ["r²SCAN with independent particles and r²SCAN's gap", "r²SCAN with independent particles and r²SCAN's gap, at long wavelengths"]}, {"method": "r²SCAN with independent particles and r²SCAN's gap, at long wavelengths", "program": "our DFT code", "structure_from": "r²SCAN", "calculation": "an absorption spectrum", "qualified_as": {"refractive index": "not at the measured wavelength"}, "values": {"refractive index": 1.46}, "vCPU_hours": 0.0056, "longest_run": "Our DFT code, r²SCAN single point with independent-particle optics (2 atoms, 7×7×7 k-mesh, 10 empty bands): 3 s on 4 vCPUs (Intel Xeon)", "time_is_shared_with": ["r²SCAN with independent particles and r²SCAN's gap", "r²SCAN with independent particles and r²SCAN's gap, at 589 nm"]}, {"method": "r²SCAN+D3", "program": "our DFT code", "structure_from": "r²SCAN+D3", "calculation": "the dielectric response", "qualified_as": {"refractive index": "of the electrons alone, at long wavelengths; not at the measured wavelength"}, "values": {"static permittivity": 5.87, "electronic permittivity": 2.05, "refractive index": 1.43}, "minus_measured": {"static permittivity": -0.61, "electronic permittivity": 0.12}, "vCPU_hours": 0.0044, "longest_run": "Our DFT code, r²SCAN+D3 DFPT Γ-point phonons, permittivity and Born charges with their ground state (2 atoms, 6×6×6 k-mesh): 4 s on 4 vCPUs (Intel Xeon)"}, {"method": "r²SCAN+D4", "program": "our DFT code", "structure_from": "r²SCAN+D4", "calculation": "the dielectric response", "values": {"static permittivity": 6.01}, "minus_measured": {"static permittivity": -0.47}, "vCPU_hours": 0.0078, "longest_run": "Our DFT code, r²SCAN+D4 finite-difference Γ-point phonons with their ground state (2 atoms, 6×6×6 k-mesh): 5 s on 4 vCPUs (Intel Xeon)", "time_is_shared_with": ["r²SCAN"]}, {"method": "r²SCAN+rVV10", "program": "our DFT code", "structure_from": "r²SCAN+rVV10", "calculation": "the dielectric response", "values": {"static permittivity": 5.75}, "minus_measured": {"static permittivity": -0.73}, "vCPU_hours": 0.027, "longest_run": "Our DFT code, r²SCAN+rVV10 finite-difference Γ-point phonons with their ground state (2 atoms, 6×6×6 k-mesh): 22 s on 4 vCPUs (Intel Xeon)", "time_is_shared_with": ["r²SCAN"]}], "hybrid functionals": [{"method": "B3LYP", "program": "our DFT code", "structure_from": "B3LYP", "calculation": "the dielectric response", "qualified_as": {"refractive index": "of the electrons alone, at long wavelengths; not at the measured wavelength"}, "values": {"static permittivity": 6.92, "electronic permittivity": 1.96, "refractive index": 1.4}, "minus_measured": {"static permittivity": 0.44, "electronic permittivity": 0.03}, "vCPU_hours": 0.11, "longest_run": "Our DFT code, B3LYP DFPT permittivity and Born charges with their ground state (2 atoms, 4×4×4 k-mesh): 13 s on 16 vCPUs (Intel Xeon)"}, {"method": "HSE06", "program": "our DFT code", "structure_from": "HSE06", "calculation": "the dielectric response", "qualified_as": {"refractive index": "of the electrons alone, at long wavelengths; not at the measured wavelength"}, "values": {"static permittivity": 6.97, "electronic permittivity": 1.97, "refractive index": 1.4}, "minus_measured": {"static permittivity": 0.49, "electronic permittivity": 0.04}, "vCPU_hours": 0.19, "longest_run": "Our DFT code, HSE06 DFPT permittivity and Born charges with their ground state (2 atoms, 4×4×4 k-mesh, 4×4×4 k-mesh for the field's response in a reduced basis, 3×3×3 k-mesh for the exact exchange in that response): 29 s on 16 vCPUs (Intel Xeon)"}, {"method": "HSE06", "program": "our DFT code", "structure_from": "r²SCAN", "calculation": "the electrons' response", "qualified_as": {"electronic permittivity": "on the structure from r²SCAN", "refractive index": "on the structure from r²SCAN, of the electrons alone, at long wavelengths; not at the measured wavelength"}, "values": {"electronic permittivity": 1.99, "refractive index": 1.41}, "minus_measured": {"electronic permittivity": 0.06}, "vCPU_hours": 0.058, "longest_run": "Our DFT code, HSE06 DFPT permittivity and Born charges with their ground state (2 atoms, 4×4×4 k-mesh, 4×4×4 k-mesh for the field's response in a reduced basis, 3×3×3 k-mesh for the exact exchange in that response): 11 s on 16 vCPUs (Intel Xeon)"}, {"method": "HSE06+D3", "program": "our DFT code", "structure_from": "HSE06+D3", "calculation": "the dielectric response", "qualified_as": {"refractive index": "of the electrons alone, at long wavelengths; not at the measured wavelength"}, "values": {"static permittivity": 5.94, "electronic permittivity": 2.02, "refractive index": 1.42}, "minus_measured": {"static permittivity": -0.54, "electronic permittivity": 0.09}, "vCPU_hours": 0.27, "longest_run": "Our DFT code, HSE06+D3 DFPT Γ-point phonons with their ground state (2 atoms, 6×6×6 k-mesh): 47 s on 16 vCPUs (Intel Xeon)"}, {"method": "HSEsol", "program": "our DFT code", "structure_from": "HSEsol", "calculation": "the dielectric response", "qualified_as": {"refractive index": "of the electrons alone, at long wavelengths; not at the measured wavelength"}, "values": {"static permittivity": 6.58, "electronic permittivity": 2.03, "refractive index": 1.42}, "minus_measured": {"static permittivity": 0.1, "electronic permittivity": 0.1}, "vCPU_hours": 0.18, "longest_run": "Our DFT code, HSEsol DFPT permittivity and Born charges with their ground state (2 atoms, 4×4×4 k-mesh, 4×4×4 k-mesh for the field's response in a reduced basis, 3×3×3 k-mesh for the exact exchange in that response): 20 s on 16 vCPUs (Intel Xeon)"}, {"method": "PBE0", "program": "our DFT code", "structure_from": "PBE0", "calculation": "the dielectric response", "qualified_as": {"refractive index": "of the electrons alone, at long wavelengths; not at the measured wavelength"}, "values": {"static permittivity": 6.96, "electronic permittivity": 1.97, "refractive index": 1.4}, "minus_measured": {"static permittivity": 0.48, "electronic permittivity": 0.04}, "vCPU_hours": 0.067, "longest_run": "Our DFT code, PBE0 DFPT Γ-point phonons with their ground state (2 atoms, 6×6×6 k-mesh): 10 s on 16 vCPUs (Intel Xeon)"}, {"method": "r²SCAN with independent particles and HSE06's gap", "program": "our DFT code", "structure_from": "r²SCAN", "calculation": "an absorption spectrum", "values": {"electronic permittivity": 2.05}, "minus_measured": {"electronic permittivity": 0.12}, "vCPU_hours": 0.022, "longest_run": "Our DFT code, HSE06 single point with band energies (2 atoms, 5×5×5 k-mesh, bands at 3 k-points): 4 s on 16 vCPUs (AMD EPYC)", "time_is_shared_with": ["r²SCAN with independent particles and HSE06's gap, at 589 nm", "r²SCAN with independent particles and HSE06's gap, at long wavelengths"]}, {"method": "r²SCAN with independent particles and HSE06's gap, at 589 nm", "program": "our DFT code", "structure_from": "r²SCAN", "calculation": "an absorption spectrum", "values": {"refractive index": 1.44}, "minus_measured": {"refractive index": 0.04}, "vCPU_hours": 0.022, "longest_run": "Our DFT code, HSE06 single point with band energies (2 atoms, 5×5×5 k-mesh, bands at 3 k-points): 4 s on 16 vCPUs (AMD EPYC)", "time_is_shared_with": ["r²SCAN with independent particles and HSE06's gap", "r²SCAN with independent particles and HSE06's gap, at long wavelengths"]}, {"method": "r²SCAN with independent particles and HSE06's gap, at long wavelengths", "program": "our DFT code", "structure_from": "r²SCAN", "calculation": "an absorption spectrum", "qualified_as": {"refractive index": "not at the measured wavelength"}, "values": {"refractive index": 1.43}, "vCPU_hours": 0.022, "longest_run": "Our DFT code, HSE06 single point with band energies (2 atoms, 5×5×5 k-mesh, bands at 3 k-points): 4 s on 16 vCPUs (AMD EPYC)", "time_is_shared_with": ["r²SCAN with independent particles and HSE06's gap", "r²SCAN with independent particles and HSE06's gap, at 589 nm"]}, {"method": "r²SCAN0", "program": "our DFT code", "structure_from": "r²SCAN0", "calculation": "the dielectric response", "qualified_as": {"refractive index": "of the electrons alone, at long wavelengths; not at the measured wavelength"}, "values": {"static permittivity": 5.98, "electronic permittivity": 1.97, "refractive index": 1.4}, "minus_measured": {"static permittivity": -0.5, "electronic permittivity": 0.04}, "vCPU_hours": 0.26, "longest_run": "Our DFT code, r²SCAN0 DFPT Γ-point phonons with their ground state (2 atoms, 6×6×6 k-mesh): 49 s on 16 vCPUs (Intel Xeon)"}, {"method": "r²SCANh", "program": "our DFT code", "structure_from": "r²SCANh", "calculation": "the dielectric response", "qualified_as": {"refractive index": "of the electrons alone, at long wavelengths; not at the measured wavelength"}, "values": {"static permittivity": 6.02, "electronic permittivity": 2.01, "refractive index": 1.42}, "minus_measured": {"static permittivity": -0.46, "electronic permittivity": 0.08}, "vCPU_hours": 0.089, "longest_run": "Our DFT code, r²SCANh DFPT Γ-point phonons with their ground state (2 atoms, 6×6×6 k-mesh): 14 s on 16 vCPUs (Intel Xeon)"}], "GW and the Bethe–Salpeter equation": [{"method": "r²SCAN with independent particles and G₀W₀'s gap", "program": "our DFT code", "structure_from": "r²SCAN", "calculation": "an absorption spectrum", "values": {"electronic permittivity": 1.93}, "minus_measured": {"electronic permittivity": 0.0}, "vCPU_hours": 0.23, "longest_run": "Our DFT code, G₀W₀@r²SCAN quasiparticle energies with their ground state (2 atoms, 2×2×2 k-mesh, 1,502 bands, 600 eV screening cutoff): 2.5 min on 4 vCPUs (Intel Xeon)", "time_is_shared_with": ["r²SCAN with independent particles and G₀W₀'s gap, at 589 nm", "r²SCAN with independent particles and G₀W₀'s gap, at long wavelengths"]}, {"method": "r²SCAN with independent particles and G₀W₀'s gap, at 589 nm", "program": "our DFT code", "structure_from": "r²SCAN", "calculation": "an absorption spectrum", "notes": ["A shift to G₀W₀'s gap, with no excitons to draw the absorption back down, tends to make the index and its dispersion too low, most where the gap is wide."], "values": {"refractive index": 1.39}, "minus_measured": {"refractive index": -0.01}, "vCPU_hours": 0.23, "longest_run": "Our DFT code, G₀W₀@r²SCAN quasiparticle energies with their ground state (2 atoms, 2×2×2 k-mesh, 1,502 bands, 600 eV screening cutoff): 2.5 min on 4 vCPUs (Intel Xeon)", "time_is_shared_with": ["r²SCAN with independent particles and G₀W₀'s gap", "r²SCAN with independent particles and G₀W₀'s gap, at long wavelengths"]}, {"method": "r²SCAN with independent particles and G₀W₀'s gap, at long wavelengths", "program": "our DFT code", "structure_from": "r²SCAN", "calculation": "an absorption spectrum", "qualified_as": {"refractive index": "not at the measured wavelength"}, "notes": ["A shift to G₀W₀'s gap, with no excitons to draw the absorption back down, tends to make the index and its dispersion too low, most where the gap is wide."], "values": {"refractive index": 1.39}, "vCPU_hours": 0.23, "longest_run": "Our DFT code, G₀W₀@r²SCAN quasiparticle energies with their ground state (2 atoms, 2×2×2 k-mesh, 1,502 bands, 600 eV screening cutoff): 2.5 min on 4 vCPUs (Intel Xeon)", "time_is_shared_with": ["r²SCAN with independent particles and G₀W₀'s gap", "r²SCAN with independent particles and G₀W₀'s gap, at 589 nm"]}]}}